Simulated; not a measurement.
{"formula": "OsSi", "space_group": "P2_13", "property": "cell", "units": {"volume": "Å³ per atom", "a": "Å"}, "notes": ["The measured volume is a single paper's, mostly at room temperature, and other papers' can differ from it by 1 or 2%.", "A calculated cell leaves out zero-point and thermal expansion, unless its method names them.", "The starting structure is a measured one from the Crystallography Open Database, with 8 atoms in the primitive cell.", "A method without structure_from relaxed the crystal itself. Its time sums all of its runs on this crystal, with any search of magnetic orders. A method with structure_from starts from that ground state, whose runs its time leaves out, and so does one with relaxed_again_from, which then relaxes the crystal by its own method. Runs on elements and free atoms, which many crystals share, are mostly left out too. Machines differ, so like runs' times can differ severalfold. K-points are counted before symmetry."], "measured": [{"quantity": "volume", "value": 13.22, "conditions": "at an unlisted temperature", "source": "Korst et al., Journal of Physical Chemistry 61, 1541, 1957; COD 1527671"}, {"quantity": "a", "value": 4.729, "conditions": "at an unlisted temperature", "source": "Korst et al., Journal of Physical Chemistry 61, 1541, 1957; COD 1527671"}], "calculated": {"learned potentials": [{"method": "MACE-MPA-0 (a learned potential that was trained on PBE), at its own relaxed structure and not DFT's", "program": "UPET 0.3.1; MACE 0.3.16; ASE 3.30", "calculation": "a look by learned potentials", "values": {"volume": 13.45}, "minus_measured": {"volume": 0.23}, "vCPU_hours": 0.28, "longest_run": "The learned potentials MACE-MPA-0, PET-MAD, PET-OMat and PET-OMATPES, relaxation in each (40 atoms): 51 s on 4 vCPUs (AMD EPYC)", "time_is_shared_with": ["PET-MAD", "PET-OMATPES", "PET-OMat"]}, {"method": "PET-MAD (a learned potential that was trained on r²SCAN), at its own relaxed structure and not DFT's", "program": "UPET 0.3.1; MACE 0.3.16; ASE 3.30", "calculation": "a look by learned potentials", "values": {"volume": 13.42}, "minus_measured": {"volume": 0.2}, "vCPU_hours": 0.28, "longest_run": "The learned potentials MACE-MPA-0, PET-MAD, PET-OMat and PET-OMATPES, relaxation in each (40 atoms): 51 s on 4 vCPUs (AMD EPYC)", "time_is_shared_with": ["PET-OMATPES", "PET-OMat", "MACE-MPA-0"]}, {"method": "PET-OMat (a learned potential that was trained on PBE), at its own relaxed structure and not DFT's", "program": "UPET 0.3.1; MACE 0.3.16; ASE 3.30", "calculation": "a look by learned potentials", "values": {"volume": 13.78}, "minus_measured": {"volume": 0.56}, "vCPU_hours": 0.28, "longest_run": "The learned potentials MACE-MPA-0, PET-MAD, PET-OMat and PET-OMATPES, relaxation in each (40 atoms): 51 s on 4 vCPUs (AMD EPYC)", "time_is_shared_with": ["PET-MAD", "PET-OMATPES", "MACE-MPA-0"]}, {"method": "PET-OMATPES (a learned potential that was trained on r²SCAN), at its own relaxed structure and not DFT's", "program": "UPET 0.3.1; MACE 0.3.16; ASE 3.30", "calculation": "a look by learned potentials", "values": {"volume": 13.54}, "minus_measured": {"volume": 0.32}, "vCPU_hours": 0.28, "longest_run": "The learned potentials MACE-MPA-0, PET-MAD, PET-OMat and PET-OMATPES, relaxation in each (40 atoms): 51 s on 4 vCPUs (AMD EPYC)", "time_is_shared_with": ["PET-MAD", "PET-OMat", "MACE-MPA-0"]}], "the local density approximation": [{"method": "LDA", "program": "our DFT code", "values": {"volume": 13.15, "a": 4.721}, "minus_measured": {"volume": -0.07, "a": -0.008}, "volume_above_measured_percent": -0.5, "vCPU_hours": 0.048, "longest_run": "Our DFT code, LDA relaxation (8 atoms, 250 k-points, 6 steps): 20 s on 4 vCPUs (Intel Xeon)"}], "GGAs": [{"method": "AM05", "program": "VASP 6.6.1", "values": {"volume": 13.21, "a": 4.727}, "minus_measured": {"volume": -0.01, "a": -0.002}, "volume_above_measured_percent": -0.1}, {"method": "BLYP", "program": "our DFT code", "values": {"volume": 14.67, "a": 4.896}, "minus_measured": {"volume": 1.45, "a": 0.167}, "volume_above_measured_percent": 11.0, "vCPU_hours": 0.05, "longest_run": "Our DFT code, BLYP relaxation (8 atoms, 250 k-points, 6 steps): 14 s on 4 vCPUs (AMD EPYC)"}, {"method": "PBE", "program": "VASP 6.6.1", "values": {"volume": 13.73, "a": 4.789}, "minus_measured": {"volume": 0.51, "a": 0.06}, "volume_above_measured_percent": 3.9}, {"method": "PBE", "program": "our DFT code", "values": {"volume": 13.73, "a": 4.789}, "minus_measured": {"volume": 0.51, "a": 0.06}, "volume_above_measured_percent": 3.9, "vCPU_hours": 0.052, "longest_run": "Our DFT code, PBE relaxation (8 atoms, 250 k-points, 6 steps): 15 s on 4 vCPUs (AMD EPYC)"}, {"method": "PBEsol", "program": "our DFT code", "values": {"volume": 13.34, "a": 4.743}, "minus_measured": {"volume": 0.12, "a": 0.014}, "volume_above_measured_percent": 0.9, "vCPU_hours": 0.039, "longest_run": "Our DFT code, PBEsol relaxation (8 atoms, 250 k-points, 5 steps): 11 s on 4 vCPUs (AMD EPYC)"}, {"method": "PBEsol", "program": "VASP 6.6.1", "values": {"volume": 13.35, "a": 4.744}, "minus_measured": {"volume": 0.13, "a": 0.015}, "volume_above_measured_percent": 1.0}, {"method": "revPBE", "program": "our DFT code", "values": {"volume": 13.85, "a": 4.803}, "minus_measured": {"volume": 0.63, "a": 0.074}, "volume_above_measured_percent": 4.8, "vCPU_hours": 0.057, "longest_run": "Our DFT code, revPBE relaxation (8 atoms, 250 k-points, 6 steps): 23 s on 4 vCPUs (Intel Xeon)"}, {"method": "RPBE", "program": "our DFT code", "values": {"volume": 13.9, "a": 4.809}, "minus_measured": {"volume": 0.68, "a": 0.08}, "volume_above_measured_percent": 5.1, "vCPU_hours": 0.043, "longest_run": "Our DFT code, RPBE relaxation (8 atoms, 250 k-points, 6 steps): 13 s on 4 vCPUs (AMD EPYC)"}], "GGAs with dispersion forces": [{"method": "BEEF-vdW", "program": "VASP 6.6.1", "values": {"volume": 13.7, "a": 4.786}, "minus_measured": {"volume": 0.48, "a": 0.057}, "volume_above_measured_percent": 3.6}, {"method": "optB86b-vdW", "program": "VASP 6.6.1", "values": {"volume": 13.63, "a": 4.777}, "minus_measured": {"volume": 0.41, "a": 0.048}, "volume_above_measured_percent": 3.1}, {"method": "optB88-vdW", "program": "VASP 6.6.1", "values": {"volume": 13.96, "a": 4.815}, "minus_measured": {"volume": 0.74, "a": 0.086}, "volume_above_measured_percent": 5.6}, {"method": "PBE+D3", "program": "our DFT code", "values": {"volume": 13.31, "a": 4.74}, "minus_measured": {"volume": 0.09, "a": 0.011}, "volume_above_measured_percent": 0.7, "vCPU_hours": 0.052, "longest_run": "Our DFT code, PBE+D3 relaxation (8 atoms, 250 k-points, 5 steps): 13 s on 4 vCPUs (AMD EPYC)"}, {"method": "rev-vdW-DF2", "program": "VASP 6.6.1", "values": {"volume": 13.65, "a": 4.78}, "minus_measured": {"volume": 0.43, "a": 0.051}, "volume_above_measured_percent": 3.3}, {"method": "revPBE+D3", "program": "our DFT code", "values": {"volume": 13.07, "a": 4.711}, "minus_measured": {"volume": -0.15, "a": -0.018}, "volume_above_measured_percent": -1.2, "vCPU_hours": 0.041, "longest_run": "Our DFT code, revPBE+D3 relaxation (8 atoms, 250 k-points, 5 steps): 12 s on 4 vCPUs (AMD EPYC)"}, {"method": "rVV10", "program": "VASP 6.6.1", "values": {"volume": 14.09, "a": 4.83}, "minus_measured": {"volume": 0.87, "a": 0.101}, "volume_above_measured_percent": 6.6}, {"method": "vdW-DF-cx", "program": "VASP 6.6.1", "values": {"volume": 13.47, "a": 4.759}, "minus_measured": {"volume": 0.25, "a": 0.03}, "volume_above_measured_percent": 1.9}, {"method": "vdW-DF2", "program": "VASP 6.6.1", "values": {"volume": 15.03, "a": 4.936}, "minus_measured": {"volume": 1.81, "a": 0.207}, "volume_above_measured_percent": 13.7}, {"method": "vdW-DF3-opt2", "program": "VASP 6.6.1", "values": {"volume": 13.62, "a": 4.776}, "minus_measured": {"volume": 0.4, "a": 0.047}, "volume_above_measured_percent": 3.0}], "meta-GGAs": [{"method": "LAK", "program": "VASP 6.6.1", "values": {"volume": 13.63, "a": 4.777}, "minus_measured": {"volume": 0.41, "a": 0.048}, "volume_above_measured_percent": 3.1}, {"method": "MS2", "program": "VASP 6.6.1", "values": {"volume": 13.26, "a": 4.733}, "minus_measured": {"volume": 0.04, "a": 0.004}, "volume_above_measured_percent": 0.3}, {"method": "OFR2", "program": "VASP 6.6.1", "values": {"volume": 13.43, "a": 4.754}, "minus_measured": {"volume": 0.21, "a": 0.025}, "volume_above_measured_percent": 1.6}, {"method": "revTPSS", "program": "VASP 6.6.1", "values": {"volume": 13.21, "a": 4.728}, "minus_measured": {"volume": -0.01, "a": -0.001}, "volume_above_measured_percent": 0.0}, {"method": "r²SCAN", "program": "our DFT code", "values": {"volume": 13.46, "a": 4.758}, "minus_measured": {"volume": 0.24, "a": 0.029}, "volume_above_measured_percent": 1.8, "vCPU_hours": 0.08, "longest_run": "Our DFT code, r²SCAN relaxation (8 atoms, 250 k-points, 5 steps): 25 s on 4 vCPUs (Intel Xeon)"}, {"method": "r²SCAN", "program": "VASP 6.6.1", "values": {"volume": 13.46, "a": 4.758}, "minus_measured": {"volume": 0.24, "a": 0.029}, "volume_above_measured_percent": 1.8}, {"method": "r²SCAN", "program": "ABINIT 10.8.3", "values": {"volume": 13.49, "a": 4.761}, "minus_measured": {"volume": 0.27, "a": 0.032}, "volume_above_measured_percent": 2.1}, {"method": "r²SCAN+D3", "program": "our DFT code", "values": {"volume": 13.27, "a": 4.735}, "minus_measured": {"volume": 0.05, "a": 0.006}, "volume_above_measured_percent": 0.4, "vCPU_hours": 0.09, "longest_run": "Our DFT code, r²SCAN+D3 relaxation (8 atoms, 250 k-points, 6 steps): 34 s on 4 vCPUs (Intel Xeon)"}, {"method": "r²SCAN+D4", "program": "our DFT code", "values": {"volume": 13.35, "a": 4.744}, "minus_measured": {"volume": 0.13, "a": 0.015}, "volume_above_measured_percent": 1.0, "vCPU_hours": 0.078, "longest_run": "Our DFT code, r²SCAN+D4 relaxation (8 atoms, 250 k-points, 5 steps): 27 s on 4 vCPUs (Intel Xeon)"}, {"method": "r²SCAN+rVV10", "program": "our DFT code", "values": {"volume": 13.36, "a": 4.746}, "minus_measured": {"volume": 0.14, "a": 0.017}, "volume_above_measured_percent": 1.1, "vCPU_hours": 0.097, "longest_run": "Our DFT code, r²SCAN+rVV10 relaxation (8 atoms, 250 k-points, 5 steps): 33 s on 4 vCPUs (Intel Xeon)"}, {"method": "r²SCAN-L", "program": "VASP 6.6.1", "values": {"volume": 13.72, "a": 4.788}, "minus_measured": {"volume": 0.5, "a": 0.059}, "volume_above_measured_percent": 3.8}, {"method": "SCAN", "program": "VASP 6.6.1", "values": {"volume": 13.16, "a": 4.721}, "minus_measured": {"volume": -0.06, "a": -0.008}, "volume_above_measured_percent": -0.5}], "hybrid functionals": [{"method": "B3LYP", "program": "our DFT code", "values": {"volume": 14.04, "a": 4.825}, "minus_measured": {"volume": 0.82, "a": 0.096}, "volume_above_measured_percent": 6.2, "vCPU_hours": 0.87, "longest_run": "Our DFT code, B3LYP relaxation (8 atoms, 5×5×5 k-mesh, 5 steps): 82 s on 16 vCPUs (AMD EPYC)"}, {"method": "HSE06", "program": "our DFT code", "values": {"volume": 13.31, "a": 4.74}, "minus_measured": {"volume": 0.09, "a": 0.011}, "volume_above_measured_percent": 0.7, "vCPU_hours": 1.1, "longest_run": "Our DFT code, HSE06 relaxation (8 atoms, 5×5×5 k-mesh, 5 steps): 88 s on 16 vCPUs (AMD EPYC)"}, {"method": "HSE06", "program": "VASP 6.6.1", "values": {"volume": 13.27, "a": 4.735}, "minus_measured": {"volume": 0.05, "a": 0.006}, "volume_above_measured_percent": 0.4}, {"method": "HSE06+D3", "program": "our DFT code", "values": {"volume": 12.84, "a": 4.683}, "minus_measured": {"volume": -0.38, "a": -0.046}, "volume_above_measured_percent": -2.9, "vCPU_hours": 0.95, "longest_run": "Our DFT code, HSE06+D3 relaxation (8 atoms, 5×5×5 k-mesh, 6 steps): 90 s on 16 vCPUs (AMD EPYC)"}, {"method": "HSEsol", "program": "our DFT code", "values": {"volume": 13.1, "a": 4.714}, "minus_measured": {"volume": -0.12, "a": -0.015}, "volume_above_measured_percent": -0.9, "vCPU_hours": 0.87, "longest_run": "Our DFT code, HSEsol relaxation (8 atoms, 5×5×5 k-mesh, 5 steps): 60 s on 16 vCPUs (AMD EPYC)"}, {"method": "PBE0", "program": "our DFT code", "values": {"volume": 13.31, "a": 4.74}, "minus_measured": {"volume": 0.09, "a": 0.011}, "volume_above_measured_percent": 0.7, "vCPU_hours": 0.7, "longest_run": "Our DFT code, PBE0 relaxation (8 atoms, 5×5×5 k-mesh, 4 steps): 38 s on 16 vCPUs (AMD EPYC)"}, {"method": "r²SCAN0", "program": "our DFT code", "values": {"volume": 13.15, "a": 4.72}, "minus_measured": {"volume": -0.07, "a": -0.009}, "volume_above_measured_percent": -0.5, "vCPU_hours": 1.1, "longest_run": "Our DFT code, r²SCAN0 relaxation (8 atoms, 5×5×5 k-mesh, 6 steps): 1.9 min on 16 vCPUs (Intel Xeon)"}, {"method": "r²SCANh", "program": "our DFT code", "values": {"volume": 13.33, "a": 4.742}, "minus_measured": {"volume": 0.11, "a": 0.013}, "volume_above_measured_percent": 0.8, "vCPU_hours": 0.74, "longest_run": "Our DFT code, r²SCANh relaxation (8 atoms, 5×5×5 k-mesh, 4 steps): 46 s on 16 vCPUs (AMD EPYC)"}]}}